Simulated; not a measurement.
{"formula": "KCoF3", "space_group": "Pm-3m", "property": "magnetic order and moments", "units": {}, "notes": ["A real order can be non-collinear, or repeat over a longer distance than any of the few arrangements that are calculated.", "A calculated order is given here only by its sort, so an antiferromagnetic one may have another pattern than the measured one.", "The measured volume is a single paper's, mostly at room temperature, and other papers' can differ from it by 1 or 2%.", "The starting structure is a measured one from the Crystallography Open Database, with 5 atoms in the primitive cell.", "The ground states with a U are in r²SCAN+U (U = 2.3 eV on Co) and PBE+U (U = 3.32 eV on Co).", "Each ground state has the lowest of a few collinear magnetic orders, which needn't be the real crystal's.", "A method without structure_from relaxed the crystal itself. Its time sums all of its runs on this crystal, with any search of magnetic orders. A method with structure_from starts from that ground state, whose runs its time leaves out, and so does one with relaxed_again_from, which then relaxes the crystal by its own method. Runs on elements and free atoms, which many crystals share, are mostly left out too. Machines differ, so like runs' times can differ severalfold. K-points are counted before symmetry."], "measured": [{"quantity": "magnetic order", "value": "antiferromagnetic", "conditions": "in a G-type pattern, at low temperature", "source": "quoted by Kholid et al., Nature Communications, 2023"}], "calculated": {"the local density approximation": [{"method": "LDA, among collinear orders", "program": "our DFT code", "notes": ["The ground state's runs didn't search the filling of the open d or f shell, so a state of lower energy, perhaps with a gap, may have been missed."], "values": {"magnetic order": "antiferromagnetic"}, "volume_above_measured_percent": -9.2, "vCPU_hours": 0.42, "longest_run": "Our DFT code, LDA relaxation (10 atoms, 300 k-points, spin-polarised, 6 steps): 28 s on 16 vCPUs (AMD EPYC)"}], "GGAs": [{"method": "AM05, among collinear orders", "program": "VASP 6.6.1", "notes": ["The ground state's runs didn't search the filling of the open d or f shell, so a state of lower energy, perhaps with a gap, may have been missed."], "values": {"magnetic order": "antiferromagnetic"}, "volume_above_measured_percent": -1.9}, {"method": "BLYP, among collinear orders", "program": "our DFT code", "qualified_as": {"magnetic order": "its energy against the other sort of order wasn't established"}, "values": {"magnetic order": "antiferromagnetic"}, "volume_above_measured_percent": 6.2, "vCPU_hours": 1.3, "longest_run": "Our DFT code, BLYP relaxation (5 atoms, 1,372 k-points, spin-polarised, 4 steps): 81 s on 16 vCPUs (Intel Xeon)"}, {"method": "PBE, among collinear orders", "program": "our DFT code", "qualified_as": {"magnetic order": "undecided"}, "values": {"magnetic order": "antiferromagnetic"}, "volume_above_measured_percent": 3.3, "vCPU_hours": 9.9, "longest_run": "Our DFT code, PBE relaxation (20 atoms, 324 k-points, spin-polarised, 7 steps): 11 min on 16 vCPUs (AMD EPYC)"}, {"method": "revPBE, among collinear orders", "program": "our DFT code", "qualified_as": {"magnetic order": "its energy against the other sort of order wasn't established"}, "values": {"magnetic order": "antiferromagnetic"}, "volume_above_measured_percent": 8.3, "vCPU_hours": 2.4, "longest_run": "Our DFT code, revPBE single point with band energies (10 atoms, 7×7×7 k-mesh, bands at 29 k-points, spin-polarised): 74 s on 16 vCPUs (Intel Xeon)"}, {"method": "RPBE, among collinear orders", "program": "our DFT code", "qualified_as": {"magnetic order": "undecided"}, "values": {"magnetic order": "antiferromagnetic"}, "volume_above_measured_percent": 9.9, "vCPU_hours": 2.8, "longest_run": "Our DFT code, RPBE relaxation (10 atoms, 240 k-points, spin-polarised, 7 steps): 2.9 min on 16 vCPUs (AMD EPYC)"}], "GGAs with dispersion forces": [{"method": "BEEF-vdW, among collinear orders", "program": "VASP 6.6.1", "qualified_as": {"magnetic order": "its energy against the other sort of order wasn't established"}, "values": {"magnetic order": "antiferromagnetic"}, "volume_above_measured_percent": 7.3}, {"method": "optB86b-vdW, among collinear orders", "program": "VASP 6.6.1", "qualified_as": {"magnetic order": "its energy against the other sort of order wasn't established"}, "values": {"magnetic order": "antiferromagnetic"}, "volume_above_measured_percent": -0.8}, {"method": "optB88-vdW, among collinear orders", "program": "VASP 6.6.1", "qualified_as": {"magnetic order": "its energy against the other sort of order wasn't established"}, "values": {"magnetic order": "antiferromagnetic"}, "volume_above_measured_percent": 0.0}, {"method": "PBE+D3, among collinear orders", "program": "our DFT code", "qualified_as": {"magnetic order": "undecided"}, "values": {"magnetic order": "antiferromagnetic"}, "volume_above_measured_percent": 1.1, "vCPU_hours": 5.7, "longest_run": "Our DFT code, PBE+D3 relaxation (10 atoms, 9×9×9 k-mesh, spin-polarised, 10 steps): 15 min on 16 vCPUs (Intel Xeon)"}, {"method": "rev-vdW-DF2, among collinear orders", "program": "VASP 6.6.1", "qualified_as": {"magnetic order": "its energy against the other sort of order wasn't established"}, "values": {"magnetic order": "antiferromagnetic"}, "volume_above_measured_percent": -0.3}, {"method": "revPBE+D3, among collinear orders", "program": "our DFT code", "qualified_as": {"magnetic order": "undecided"}, "values": {"magnetic order": "antiferromagnetic"}, "volume_above_measured_percent": 3.9, "vCPU_hours": 2.7, "longest_run": "Our DFT code, revPBE+D3 relaxation (10 atoms, 300 k-points, spin-polarised, 8 steps): 2.6 min on 16 vCPUs (AMD EPYC)"}, {"method": "rVV10, among collinear orders", "program": "VASP 6.6.1", "qualified_as": {"magnetic order": "its energy against the other sort of order wasn't established"}, "values": {"magnetic order": "antiferromagnetic"}, "volume_above_measured_percent": 1.3}, {"method": "vdW-DF-cx, among collinear orders", "program": "VASP 6.6.1", "qualified_as": {"magnetic order": "its energy against the other sort of order wasn't established"}, "values": {"magnetic order": "antiferromagnetic"}, "volume_above_measured_percent": -1.1}, {"method": "vdW-DF2, among collinear orders", "program": "VASP 6.6.1", "qualified_as": {"magnetic order": "its energy against the other sort of order wasn't established"}, "values": {"magnetic order": "antiferromagnetic"}, "volume_above_measured_percent": 6.3}, {"method": "vdW-DF3-opt2, among collinear orders", "program": "VASP 6.6.1", "qualified_as": {"magnetic order": "its energy against the other sort of order wasn't established"}, "values": {"magnetic order": "antiferromagnetic"}, "volume_above_measured_percent": -1.3}], "meta-GGAs": [{"method": "LAK, among collinear orders", "program": "VASP 6.6.1", "qualified_as": {"magnetic order": "its energy against the other sort of order wasn't established"}, "values": {"magnetic order": "antiferromagnetic"}, "volume_above_measured_percent": 0.0}, {"method": "MS2, among collinear orders", "program": "VASP 6.6.1", "qualified_as": {"magnetic order": "its energy against the other sort of order wasn't established"}, "values": {"magnetic order": "antiferromagnetic"}, "volume_above_measured_percent": -0.6}, {"method": "revTPSS, among collinear orders", "program": "VASP 6.6.1", "qualified_as": {"magnetic order": "undecided"}, "values": {"magnetic order": "antiferromagnetic"}, "volume_above_measured_percent": 0.4}, {"method": "r²SCAN+D3, among collinear orders", "program": "our DFT code", "qualified_as": {"magnetic order": "its energy against the other sort of order wasn't established"}, "values": {"magnetic order": "antiferromagnetic"}, "volume_above_measured_percent": -2.4, "vCPU_hours": 1.4, "longest_run": "Our DFT code, r²SCAN+D3 relaxation (10 atoms, 4×4×4 k-mesh, spin-polarised, 20 steps): 74 s on 16 vCPUs (AMD EPYC)"}, {"method": "r²SCAN+D4, among collinear orders", "program": "our DFT code", "qualified_as": {"magnetic order": "its energy against the other sort of order wasn't established"}, "values": {"magnetic order": "antiferromagnetic"}, "volume_above_measured_percent": -2.0, "vCPU_hours": 1.3, "longest_run": "Our DFT code, r²SCAN+D4 single point (10 atoms, 648 k-points, spin-polarised): 56 s on 4 vCPUs (AMD EPYC)"}, {"method": "r²SCAN+rVV10, among collinear orders", "program": "our DFT code", "qualified_as": {"magnetic order": "its energy against the other sort of order wasn't established"}, "values": {"magnetic order": "antiferromagnetic"}, "volume_above_measured_percent": -2.8, "vCPU_hours": 1.6, "longest_run": "Our DFT code, r²SCAN+rVV10 single point (10 atoms, 108 k-points, spin-polarised, light settings): 2.2 min on 4 vCPUs (AMD EPYC)"}, {"method": "r²SCAN, among collinear orders", "program": "our DFT code", "qualified_as": {"magnetic order": "its energy against the other sort of order wasn't established"}, "values": {"magnetic order": "antiferromagnetic"}, "volume_above_measured_percent": -1.4, "vCPU_hours": 1.6, "longest_run": "Our DFT code, r²SCAN relaxation (10 atoms, 4×4×4 k-mesh, spin-polarised, 11 steps): 89 s on 16 vCPUs (AMD EPYC)"}, {"method": "r²SCAN, among collinear orders", "program": "VASP 6.6.1", "qualified_as": {"magnetic order": "its energy against the other sort of order wasn't established"}, "values": {"magnetic order": "antiferromagnetic"}, "volume_above_measured_percent": -1.4}, {"method": "r²SCAN-L, among collinear orders", "program": "VASP 6.6.1", "qualified_as": {"magnetic order": "its energy against the other sort of order wasn't established"}, "values": {"magnetic order": "antiferromagnetic"}, "volume_above_measured_percent": -0.6}], "functionals with a Hubbard U": [{"method": "PBE+U, among collinear orders", "program": "our DFT code", "values": {"magnetic order": "antiferromagnetic"}, "volume_above_measured_percent": 4.9, "vCPU_hours": 0.6, "longest_run": "Our DFT code, PBE+U relaxation (10 atoms, 4×4×4 k-mesh, spin-polarised, 17 steps): 1.8 min on 4 vCPUs (AMD EPYC)"}, {"method": "r²SCAN+U, among collinear orders", "program": "our DFT code", "values": {"magnetic order": "antiferromagnetic"}, "volume_above_measured_percent": -0.5, "vCPU_hours": 2.7, "longest_run": "Our DFT code, r²SCAN+U single point (10 atoms, 4×4×4 k-mesh, spin-polarised): 3.1 min on 4 vCPUs (AMD EPYC)"}], "hybrid functionals": [{"method": "B3LYP, among a few collinear orders from r²SCAN's search", "program": "our DFT code", "qualified_as": {"magnetic order": "its energy against the other sort of order wasn't established"}, "values": {"magnetic order": "antiferromagnetic"}, "volume_above_measured_percent": 3.2, "vCPU_hours": 5.2, "longest_run": "Our DFT code, B3LYP single point (10 atoms, 5×5×5 k-mesh, spin-polarised): 3.0 min on 16 vCPUs (AMD EPYC)", "notes_on_the_results": {"notes": ["When r²SCAN's parallel spins are started again from other bonds or larger moments, they lead to a lower state than before, on which B3LYP wasn't run. So a lower state may have been missed, and no energy between orders is given."]}}, {"method": "HSE06+D3, among a few collinear orders from r²SCAN's search", "program": "our DFT code", "qualified_as": {"magnetic order": "its energy against the other sort of order wasn't established"}, "values": {"magnetic order": "antiferromagnetic"}, "volume_above_measured_percent": -1.6, "vCPU_hours": 5.3, "longest_run": "Our DFT code, HSE06+D3 relaxation (5 atoms, 128 k-points, spin-polarised, 5 steps): 3.5 min on 16 vCPUs (AMD EPYC)", "notes_on_the_results": {"notes": ["When r²SCAN+rVV10's parallel spins are started again from other bonds or larger moments, they lead to a lower state than before, on which HSE06+D3 wasn't run. So a lower state may have been missed, and no energy between orders is given."]}}, {"method": "HSE06, among a few collinear orders from r²SCAN's search", "program": "our DFT code", "qualified_as": {"magnetic order": "its energy against the other sort of order wasn't established"}, "values": {"magnetic order": "antiferromagnetic"}, "volume_above_measured_percent": 1.0, "vCPU_hours": 5.6, "longest_run": "Our DFT code, HSE06 single point with band energies (10 atoms, 5×5×5 k-mesh, bands at 7 k-points, spin-polarised): 3.2 min on 16 vCPUs (AMD EPYC)", "notes_on_the_results": {"notes": ["When r²SCAN's parallel spins are started again from other bonds or larger moments, they lead to a lower state than before, on which HSE06 wasn't run. So a lower state may have been missed, and no energy between orders is given."]}}, {"method": "HSEsol, among a few collinear orders from r²SCAN's search", "program": "our DFT code", "qualified_as": {"magnetic order": "its energy against the other sort of order wasn't established"}, "values": {"magnetic order": "antiferromagnetic"}, "volume_above_measured_percent": -3.3, "vCPU_hours": 5.7, "longest_run": "Our DFT code, HSEsol relaxation (5 atoms, 128 k-points, spin-polarised, 5 steps): 5.4 min on 16 vCPUs (AMD EPYC)", "notes_on_the_results": {"notes": ["When r²SCAN's parallel spins are started again from other bonds or larger moments, they lead to a lower state than before, on which HSEsol wasn't run. So a lower state may have been missed, and no energy between orders is given."]}}, {"method": "PBE0, among a few collinear orders from r²SCAN's search", "program": "our DFT code", "qualified_as": {"magnetic order": "its energy against the other sort of order wasn't established"}, "values": {"magnetic order": "antiferromagnetic"}, "volume_above_measured_percent": 0.9, "vCPU_hours": 5.9, "longest_run": "Our DFT code, PBE0 single point with band energies (10 atoms, 5×5×5 k-mesh, bands at 7 k-points, spin-polarised): 3.5 min on 16 vCPUs (AMD EPYC)", "notes_on_the_results": {"notes": ["When r²SCAN's parallel spins are started again from other bonds or larger moments, they lead to a lower state than before, on which PBE0 wasn't run. So a lower state may have been missed, and no energy between orders is given."]}}, {"method": "r²SCAN0, among a few collinear orders from r²SCAN's search", "program": "our DFT code", "qualified_as": {"magnetic order": "its energy against the other sort of order wasn't established"}, "values": {"magnetic order": "antiferromagnetic"}, "volume_above_measured_percent": -2.1, "vCPU_hours": 5.5, "longest_run": "Our DFT code, r²SCAN0 relaxation (5 atoms, 128 k-points, spin-polarised, 5 steps): 3.8 min on 16 vCPUs (AMD EPYC)", "notes_on_the_results": {"notes": ["When r²SCAN's parallel spins are started again from other bonds or larger moments, they lead to a lower state than before, on which r²SCAN0 wasn't run. So a lower state may have been missed, and no energy between orders is given."]}}, {"method": "r²SCANh, among a few collinear orders from r²SCAN's search", "program": "our DFT code", "qualified_as": {"magnetic order": "its energy against the other sort of order wasn't established"}, "values": {"magnetic order": "antiferromagnetic"}, "volume_above_measured_percent": -1.7, "vCPU_hours": 5.8, "longest_run": "Our DFT code, r²SCANh single point with band energies (10 atoms, 5×5×5 k-mesh, bands at 5 k-points, spin-polarised): 3.5 min on 16 vCPUs (AMD EPYC)", "notes_on_the_results": {"notes": ["When r²SCAN's parallel spins are started again from other bonds or larger moments, they lead to a lower state than before, on which r²SCANh wasn't run. So a lower state may have been missed, and no energy between orders is given."]}}]}, "without_a_value": [{"methods": ["PBEsol in our DFT code"], "why": "It gave no result. The electrons settled in another state when the bands were calculated."}, {"methods": ["SCAN in VASP"], "why": "Our set-up doesn't run it."}, {"methods": ["OFR2 in VASP"], "why": "Our set-up doesn't run it."}]}